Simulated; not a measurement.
{"formula": "BAs", "space_group": "F-43m", "property": "thermal expansion", "units": {"linear thermal expansion": "10⁻⁶/K"}, "notes": ["The starting structure is a measured one from the Crystallography Open Database, with 2 atoms in the primitive cell.", "A method without structure_from relaxed the crystal itself. Its time sums all of its runs on this crystal, with any search of magnetic orders. A method with structure_from starts from that ground state, whose runs its time leaves out, and so does one with relaxed_again_from, which then relaxes the crystal by its own method. Runs on elements and free atoms, which many crystals share, are mostly left out too. Machines differ, so like runs' times can differ severalfold. K-points are counted before symmetry."], "notes_on_several_methods": [{"methods": "all", "note": "This first-order formula was chosen here over the full quasi-harmonic one because it matched measured expansions better, and this crystal may have been among those compared."}], "measured": [{"quantity": "linear thermal expansion", "value": 3.85, "conditions": "at 298 K, by x-ray diffraction", "source": "Kang et al., arXiv:1911.11281, 2019"}, {"quantity": "Grüneisen parameter", "value": 0.82, "conditions": "at room temperature, from expansion and heat capacity", "source": "Kang et al., arXiv:1911.11281, 2019"}], "calculated": {"learned potentials": [{"method": "PET-MAD, quasi-harmonic to first order, on a structure that the potential relaxed and DFT didn't, at 300 K", "program": "the learned potential PET-MAD", "relaxed_again_from": "r²SCAN", "calculation": "quasi-harmonic phonons in a learned potential", "values": {"linear thermal expansion": 5.25, "Grüneisen parameter": 0.939}, "minus_measured": {"linear thermal expansion": 1.4, "Grüneisen parameter": 0.119}, "vCPU_hours": 0.05, "longest_run": "The learned potential PET-MAD, relaxation, and quasi-harmonic phonons in supercells (2-atom unit cell): 28 s on 4 vCPUs (AMD EPYC)"}, {"method": "PET-OMAD, quasi-harmonic to first order, on a structure that the potential relaxed and DFT didn't, at 300 K", "program": "the learned potential PET-OMAD", "relaxed_again_from": "r²SCAN", "calculation": "quasi-harmonic phonons in a learned potential", "values": {"linear thermal expansion": 4.07, "Grüneisen parameter": 0.757}, "minus_measured": {"linear thermal expansion": 0.22, "Grüneisen parameter": -0.063}, "vCPU_hours": 0.036, "longest_run": "The learned potential PET-OMAD, relaxation, and quasi-harmonic phonons in supercells (2-atom unit cell): 22 s on 4 vCPUs (AMD EPYC)"}, {"method": "PET-OMat, quasi-harmonic to first order, on a structure that the potential relaxed and DFT didn't, at 300 K", "program": "the learned potential PET-OMat", "relaxed_again_from": "r²SCAN", "calculation": "quasi-harmonic phonons in a learned potential", "values": {"linear thermal expansion": 4.6, "Grüneisen parameter": 0.838}, "minus_measured": {"linear thermal expansion": 0.75, "Grüneisen parameter": 0.018}, "vCPU_hours": 0.038, "longest_run": "The learned potential PET-OMat, relaxation, and quasi-harmonic phonons in supercells (2-atom unit cell): 24 s on 4 vCPUs (AMD EPYC)"}], "GGAs": [{"method": "PBEsol, quasi-harmonic to first order, at 300 K, on the crystal relaxed again in that", "program": "The DFT code; the learned potential PET-OMAD; the learned potential PET-MAD; the learned potential PET-OMat", "relaxed_again_from": "r²SCAN", "calculation": "quasi-harmonic phonons", "notes": ["Learned potentials only chose its wavevectors and screened its stability."], "values": {"linear thermal expansion": 4.15, "Grüneisen parameter": 0.813}, "minus_measured": {"linear thermal expansion": 0.3, "Grüneisen parameter": -0.007}, "vCPU_hours": 0.34, "longest_run": "PBEsol single point (8 atoms, 210 k-points): 24 s on 4 vCPUs (Intel Xeon)"}], "meta-GGAs": [{"method": "r²SCAN, quasi-harmonic to first order, at 300 K", "program": "The DFT code; the learned potential PET-OMAD; the learned potential PET-MAD; the learned potential PET-OMat", "structure_from": "r²SCAN", "calculation": "quasi-harmonic phonons", "notes": ["Learned potentials only chose its wavevectors and screened its stability."], "values": {"linear thermal expansion": 4.25, "Grüneisen parameter": 0.848}, "minus_measured": {"linear thermal expansion": 0.4, "Grüneisen parameter": 0.028}, "vCPU_hours": 0.68, "longest_run": "r²SCAN single point (8 atoms, 216 k-points): 30 s on 4 vCPUs (Intel Xeon)"}]}}